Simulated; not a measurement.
{"formula": "NaCrSi2O6", "space_group": "C2/c", "property": "magnetic order and moments", "units": {}, "notes": ["A real order can be non-collinear, or repeat over a longer distance than any of the few arrangements that are calculated.", "A calculated order is given here only by its sort, so an antiferromagnetic one may have another pattern than the measured one.", "The measured volume is a single paper's, mostly at room temperature, and other papers' can differ from it by 1 or 2%.", "The starting structure is a measured one from the Crystallography Open Database, with 20 atoms in the primitive cell.", "The ground states with a U are in r²SCAN+U (U = 1 eV on Cr) and PBE+U (U = 2.8 eV on Cr).", "Each ground state has the lowest of a few collinear magnetic orders, which needn't be the real crystal's.", "A method without structure_from relaxed the crystal itself. Its time sums all of its runs on this crystal, with any search of magnetic orders. A method with structure_from starts from that ground state, whose runs its time leaves out, and so does one with relaxed_again_from, which then relaxes the crystal by its own method. Runs on elements and free atoms, which many crystals share, are mostly left out too. Machines differ, so like runs' times can differ severalfold. K-points are counted before symmetry."], "measured": [{"quantity": "magnetic order", "value": "antiferromagnetic", "conditions": "at 1.5 K, by neutron diffraction, on a powder", "source": "Tian et al., Physical Review B, 2019"}], "calculated": {"the local density approximation": [{"method": "LDA, among collinear orders", "program": "our DFT code", "values": {"magnetic order": "antiferromagnetic"}, "volume_above_measured_percent": -3.4, "vCPU_hours": 0.81, "longest_run": "Our DFT code, LDA single point with band energies (20 atoms, 196 k-points, bands at 17 k-points, spin-polarised): 29 s on 16 vCPUs (AMD EPYC)"}], "GGAs": [{"method": "AM05, among collinear orders", "program": "VASP 6.6.1", "qualified_as": {"magnetic order": "undecided"}, "values": {"magnetic order": "ferromagnetic"}, "volume_above_measured_percent": 1.3}, {"method": "BLYP, among collinear orders", "program": "our DFT code", "values": {"magnetic order": "antiferromagnetic"}, "volume_above_measured_percent": 6.2, "vCPU_hours": 0.66, "longest_run": "Our DFT code, BLYP single point (40 atoms, 16 k-points, spin-polarised, light settings): 20 s on 4 vCPUs (Intel Xeon)"}, {"method": "PBE, among collinear orders", "program": "our DFT code", "values": {"magnetic order": "antiferromagnetic"}, "volume_above_measured_percent": 3.6, "vCPU_hours": 0.67, "longest_run": "Our DFT code, PBE single point (40 atoms, 16 k-points, spin-polarised, light settings): 31 s on 4 vCPUs (Intel Xeon)"}, {"method": "PBEsol, among collinear orders", "program": "our DFT code", "values": {"magnetic order": "antiferromagnetic"}, "volume_above_measured_percent": 0.1, "vCPU_hours": 0.88, "longest_run": "Our DFT code, PBEsol single point with band energies (20 atoms, 175 k-points, bands at 106 k-points, spin-polarised): 30 s on 16 vCPUs (Intel Xeon)"}, {"method": "revPBE, among collinear orders", "program": "our DFT code", "qualified_as": {"magnetic order": "undecided"}, "values": {"magnetic order": "antiferromagnetic"}, "volume_above_measured_percent": 6.2, "vCPU_hours": 0.87, "longest_run": "Our DFT code, revPBE single point with band energies (20 atoms, 168 k-points, bands at 106 k-points, spin-polarised): 39 s on 16 vCPUs (Intel Xeon)"}, {"method": "RPBE, among collinear orders", "program": "our DFT code", "qualified_as": {"magnetic order": "undecided"}, "values": {"magnetic order": "ferromagnetic"}, "volume_above_measured_percent": 7.0, "vCPU_hours": 0.72, "longest_run": "Our DFT code, RPBE single point (20 atoms, 30 k-points, spin-polarised, light settings): 19 s on 4 vCPUs (Intel Xeon)"}], "GGAs with dispersion forces": [{"method": "BEEF-vdW, among collinear orders", "program": "VASP 6.6.1", "values": {"magnetic order": "antiferromagnetic"}, "volume_above_measured_percent": 4.0}, {"method": "optB86b-vdW, among collinear orders", "program": "VASP 6.6.1", "values": {"magnetic order": "antiferromagnetic"}, "volume_above_measured_percent": 1.0}, {"method": "optB88-vdW, among collinear orders", "program": "VASP 6.6.1", "values": {"magnetic order": "antiferromagnetic"}, "volume_above_measured_percent": 1.6}, {"method": "PBE+D3, among collinear orders", "program": "our DFT code", "values": {"magnetic order": "antiferromagnetic"}, "volume_above_measured_percent": 1.0, "vCPU_hours": 0.79, "longest_run": "Our DFT code, PBE+D3 single point (20 atoms, 175 k-points, spin-polarised): 28 s on 16 vCPUs (Intel Xeon)"}, {"method": "rev-vdW-DF2, among collinear orders", "program": "VASP 6.6.1", "values": {"magnetic order": "antiferromagnetic"}, "volume_above_measured_percent": 1.2}, {"method": "revPBE+D3, among collinear orders", "program": "our DFT code", "values": {"magnetic order": "antiferromagnetic"}, "volume_above_measured_percent": 0.8, "vCPU_hours": 0.96, "longest_run": "Our DFT code, revPBE+D3 single point with band energies (20 atoms, 175 k-points, bands at 106 k-points, spin-polarised): 39 s on 16 vCPUs (Intel Xeon)"}, {"method": "rVV10, among collinear orders", "program": "VASP 6.6.1", "values": {"magnetic order": "antiferromagnetic"}, "volume_above_measured_percent": 3.0}, {"method": "vdW-DF-cx, among collinear orders", "program": "VASP 6.6.1", "caution": "Some of these results are doubtful; see the notes after them.", "values": {"magnetic order": "antiferromagnetic"}, "volume_above_measured_percent": 0.7, "notes_on_the_results": {"notes": ["The order that is lowest in the list has no final run to set against this one, so the pattern of the opposed spins is in doubt."]}}, {"method": "vdW-DF2, among collinear orders", "program": "VASP 6.6.1", "values": {"magnetic order": "antiferromagnetic"}, "volume_above_measured_percent": 6.3}, {"method": "vdW-DF3-opt2, among collinear orders", "program": "VASP 6.6.1", "caution": "Some of these results are doubtful; see the notes after them.", "values": {"magnetic order": "antiferromagnetic"}, "volume_above_measured_percent": 0.7, "notes_on_the_results": {"notes": ["The order that is lowest in the list has no final run to set against this one, so the pattern of the opposed spins is in doubt."]}}], "meta-GGAs": [{"method": "LAK, among collinear orders", "program": "VASP 6.6.1", "qualified_as": {"magnetic order": "undecided"}, "caution": "Some of these results are doubtful; see the notes after them.", "values": {"magnetic order": "ferromagnetic"}, "volume_above_measured_percent": 1.2, "notes_on_the_results": {"notes": ["The rougher runs and the final ones disagree by far more than their k-points explain, so they probably reached different fillings of the orbitals. So the differences from parallel spins in the list aren't couplings of the spins and aren't counted as such, and the order is in doubt."]}}, {"method": "MS2, among collinear orders", "program": "VASP 6.6.1", "qualified_as": {"magnetic order": "undecided"}, "caution": "Some of these results are doubtful; see the notes after them.", "values": {"magnetic order": "ferromagnetic"}, "volume_above_measured_percent": 0.2, "notes_on_the_results": {"notes": ["The rougher runs and the final ones disagree by far more than their k-points explain, so they probably reached different fillings of the orbitals. So the differences from parallel spins in the list aren't couplings of the spins and aren't counted as such, and the order is in doubt."]}}, {"method": "revTPSS, among collinear orders", "program": "VASP 6.6.1", "values": {"magnetic order": "antiferromagnetic"}, "volume_above_measured_percent": 1.5}, {"method": "r²SCAN+D3, among collinear orders", "program": "our DFT code", "qualified_as": {"magnetic order": "undecided"}, "values": {"magnetic order": "ferromagnetic"}, "volume_above_measured_percent": -0.8, "vCPU_hours": 1.2, "longest_run": "Our DFT code, r²SCAN+D3 relaxation (20 atoms, 224 k-points, spin-polarised, 5 steps): 47 s on 16 vCPUs (Intel Xeon)"}, {"method": "r²SCAN+D4, among collinear orders", "program": "our DFT code", "qualified_as": {"magnetic order": "undecided"}, "values": {"magnetic order": "ferromagnetic"}, "volume_above_measured_percent": -0.6, "vCPU_hours": 1.5, "longest_run": "Our DFT code, r²SCAN+D4 relaxation (20 atoms, 240 k-points, spin-polarised, 5 steps): 47 s on 16 vCPUs (Intel Xeon)"}, {"method": "r²SCAN+rVV10, among collinear orders", "program": "our DFT code", "qualified_as": {"magnetic order": "undecided"}, "values": {"magnetic order": "ferromagnetic"}, "volume_above_measured_percent": -0.7, "vCPU_hours": 0.87, "longest_run": "Our DFT code, r²SCAN+rVV10 relaxation (20 atoms, 45 k-points, spin-polarised, 6 steps): 37 s on 16 vCPUs (AMD EPYC)"}, {"method": "r²SCAN, among collinear orders", "program": "our DFT code", "qualified_as": {"magnetic order": "undecided"}, "values": {"magnetic order": "ferromagnetic"}, "volume_above_measured_percent": 0.3, "vCPU_hours": 0.88, "longest_run": "Our DFT code, r²SCAN single point with band energies (20 atoms, 224 k-points, bands at 107 k-points, spin-polarised): 41 s on 16 vCPUs (Intel Xeon)"}, {"method": "r²SCAN, among collinear orders", "program": "VASP 6.6.1", "qualified_as": {"magnetic order": "undecided"}, "values": {"magnetic order": "ferromagnetic"}, "volume_above_measured_percent": 0.2}, {"method": "SCAN, among collinear orders", "program": "VASP 6.6.1", "qualified_as": {"magnetic order": "undecided"}, "caution": "Some of these results are doubtful; see the notes after them.", "values": {"magnetic order": "ferromagnetic"}, "volume_above_measured_percent": -0.4, "notes_on_the_results": {"notes": ["The rougher runs and the final ones disagree by far more than their k-points explain, so they probably reached different fillings of the orbitals. So the differences from parallel spins in the list aren't couplings of the spins and aren't counted as such, and the order is in doubt."]}}], "functionals with a Hubbard U": [{"method": "PBE+U, among collinear orders", "program": "our DFT code", "qualified_as": {"magnetic order": "undecided"}, "values": {"magnetic order": "ferromagnetic"}, "volume_above_measured_percent": 4.1, "vCPU_hours": 1.4, "longest_run": "Our DFT code, PBE+U single point (40 atoms, 128 k-points, spin-polarised): 58 s on 16 vCPUs (Intel Xeon)"}, {"method": "r²SCAN+U, among collinear orders", "program": "our DFT code", "qualified_as": {"magnetic order": "undecided"}, "values": {"magnetic order": "ferromagnetic"}, "volume_above_measured_percent": 0.4, "vCPU_hours": 1.9, "longest_run": "Our DFT code, r²SCAN+U single point (80 atoms, 60 k-points, spin-polarised): 2.8 min on 16 vCPUs (Intel Xeon)"}], "hybrid functionals": [{"method": "B3LYP, among a few collinear orders from r²SCAN's search", "program": "our DFT code", "qualified_as": {"magnetic order": "undecided"}, "values": {"magnetic order": "ferromagnetic"}, "volume_above_measured_percent": 2.8, "vCPU_hours": 6.3, "longest_run": "Our DFT code, B3LYP single point (40 atoms, 16 k-points, spin-polarised): 7.1 min on 16 vCPUs (Intel Xeon)"}, {"method": "HSE06+D3, among a few collinear orders from r²SCAN's search", "program": "our DFT code", "qualified_as": {"magnetic order": "undecided"}, "values": {"magnetic order": "ferromagnetic"}, "volume_above_measured_percent": -1.9, "vCPU_hours": 4.3, "longest_run": "Our DFT code, HSE06+D3 single point (20 atoms, 30 k-points, spin-polarised): 3.0 min on 16 vCPUs (Intel Xeon)"}, {"method": "HSE06, among a few collinear orders from r²SCAN's search", "program": "our DFT code", "qualified_as": {"magnetic order": "undecided"}, "values": {"magnetic order": "ferromagnetic"}, "volume_above_measured_percent": 0.6, "vCPU_hours": 5.3, "longest_run": "Our DFT code, HSE06 single point (40 atoms, 16 k-points, spin-polarised): 7.4 min on 16 vCPUs (AMD EPYC)"}, {"method": "HSEsol, among a few collinear orders from r²SCAN's search", "program": "our DFT code", "qualified_as": {"magnetic order": "undecided"}, "values": {"magnetic order": "ferromagnetic"}, "volume_above_measured_percent": -1.8, "vCPU_hours": 18, "longest_run": "Our DFT code, HSEsol relaxation (40 atoms, 16 k-points, spin-polarised, 5 steps): 37 min on 16 vCPUs (Intel Xeon)"}, {"method": "PBE0, among a few collinear orders from r²SCAN's search", "program": "our DFT code", "qualified_as": {"magnetic order": "undecided"}, "values": {"magnetic order": "ferromagnetic"}, "volume_above_measured_percent": 0.5, "vCPU_hours": 4.8, "longest_run": "Our DFT code, PBE0 single point (40 atoms, 16 k-points, spin-polarised): 5.2 min on 16 vCPUs (AMD EPYC)"}, {"method": "r²SCAN0, among a few collinear orders from r²SCAN's search", "program": "our DFT code", "qualified_as": {"magnetic order": "undecided"}, "values": {"magnetic order": "ferromagnetic"}, "volume_above_measured_percent": -1.3, "vCPU_hours": 7.5, "longest_run": "Our DFT code, r²SCAN0 single point (40 atoms, 16 k-points, spin-polarised): 11 min on 16 vCPUs (Intel Xeon)"}, {"method": "r²SCANh, among a few collinear orders from r²SCAN's search", "program": "our DFT code", "qualified_as": {"magnetic order": "undecided"}, "values": {"magnetic order": "ferromagnetic"}, "volume_above_measured_percent": -0.4, "vCPU_hours": 6.0, "longest_run": "Our DFT code, r²SCANh single point (40 atoms, 16 k-points, spin-polarised): 9.3 min on 16 vCPUs (Intel Xeon)"}]}, "without_a_value": [{"methods": ["OFR2 in VASP"], "why": "Our set-up doesn't run it."}]}